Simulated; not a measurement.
{"formula": "Ni2SiO4", "space_group": "Fd-3m", "property": "thermal expansion", "units": {"mean linear thermal expansion": "10⁻⁶/K"}, "notes": ["The starting structure is a measured one from the Crystallography Open Database, with 14 atoms in the primitive cell.", "The ground states with a U are in r²SCAN+U (U = 2.4 eV on Ni).", "Each ground state has the lowest of a few collinear magnetic orders, which needn't be the real crystal's.", "A method without structure_from relaxed the crystal itself. Its time sums all of its runs on this crystal, with any search of magnetic orders. A method with structure_from starts from that ground state, whose runs its time leaves out, and so does one with relaxed_again_from, which then relaxes the crystal by its own method. Runs on elements and free atoms, which many crystals share, are mostly left out too. Machines differ, so like runs' times can differ severalfold. K-points are counted before symmetry."], "measured": [{"quantity": "mean linear thermal expansion", "value": 9.7, "conditions": "from 296 to 973 K, by x-ray diffraction, on a single crystal", "source": "Finger et al., American Mineralogist, 1979"}], "calculated": {"learned potentials": [{"method": "PET-OMat, quasi-harmonic to first order, on a structure that the potential relaxed and DFT didn't", "program": "the learned potential PET-OMat", "relaxed_again_from": "r²SCAN+U", "calculation": "quasi-harmonic phonons in a learned potential", "notes": ["This first-order formula was chosen here over the full quasi-harmonic one because it matched measured expansions better, and this crystal may have been among those compared."], "values": {"mean linear thermal expansion": 8.04}, "minus_measured": {"mean linear thermal expansion": -1.66}, "vCPU_hours": 0.073, "longest_run": "The learned potential PET-OMat, relaxation, and quasi-harmonic phonons in supercells (14-atom unit cell): 57 s on 4 vCPUs (AMD EPYC)"}], "GGAs": [{"method": "PBEsol, quasi-harmonic to first order, on the crystal relaxed again in that", "program": "The DFT code; the learned potential PET-OMat", "relaxed_again_from": "r²SCAN+U", "calculation": "quasi-harmonic phonons", "magnetic_order_of_its_ground_state": "antiferromagnetic", "notes": ["Learned potentials only chose its wavevectors and screened its stability.", "This first-order formula was chosen here over the full quasi-harmonic one because it matched measured expansions better, and this crystal may have been among those compared."], "values": {"mean linear thermal expansion": 7.86}, "minus_measured": {"mean linear thermal expansion": -1.84}, "vCPU_hours": 2.3, "longest_run": "PBEsol single point (28 atoms, 96 k-points, spin-polarised): 77 s on 16 vCPUs (Intel Xeon)"}], "functionals with a Hubbard U": [{"method": "r²SCAN+U, quasi-harmonic to first order", "program": "The DFT code; the learned potential PET-OMat", "structure_from": "r²SCAN+U", "calculation": "quasi-harmonic phonons", "magnetic_order_of_its_ground_state": "antiferromagnetic", "notes": ["Learned potentials only chose its wavevectors and screened its stability.", "This first-order formula was chosen here over the full quasi-harmonic one because it matched measured expansions better, and this crystal may have been among those compared."], "values": {"mean linear thermal expansion": 7.4}, "minus_measured": {"mean linear thermal expansion": -2.3}, "vCPU_hours": 2.4, "longest_run": "r²SCAN+U single point (28 atoms, 96 k-points, spin-polarised): 33 s on 16 vCPUs (Intel Xeon)"}]}, "without_a_value": [{"methods": ["quasi-harmonic phonons in a learned potential (potential: PET-MAD)"], "why": "Our set-up doesn't run it: PET-MAD learned from calculations without spin."}, {"methods": ["quasi-harmonic phonons in a learned potential (potential: PET-OMAD)"], "why": "Our set-up doesn't run it: PET-OMAD learned from calculations without spin."}]}